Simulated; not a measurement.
{"formula": "LaNi5", "space_group": "P6/mmm", "property": "cell", "units": {"volume": "Å³ per atom", "a": "Å", "c": "Å"}, "notes": ["The measured volume is a single paper's, mostly at room temperature, and other papers' can differ from it by 1 or 2%.", "A calculated cell leaves out zero-point and thermal expansion, unless its method names them.", "The starting structure is a measured one from the Crystallography Open Database, with 6 atoms in the primitive cell.", "Each ground state has the lowest of a few collinear magnetic orders, which needn't be the real crystal's.", "A method without structure_from relaxed the crystal itself. Its time sums all of its runs on this crystal, with any search of magnetic orders. A method with structure_from starts from that ground state, whose runs its time leaves out, and so does one with relaxed_again_from, which then relaxes the crystal by its own method. Runs on elements and free atoms, which many crystals share, are mostly left out too. Machines differ, so like runs' times can differ severalfold. K-points are counted before symmetry."], "measured": [{"quantity": "volume", "value": 14.46, "conditions": "at an unlisted temperature", "source": "Kisi et al., Journal of Alloys and Compounds, 1992; COD 1000025"}, {"quantity": "a", "value": 5.013, "conditions": "at an unlisted temperature", "source": "Kisi et al., Journal of Alloys and Compounds, 1992; COD 1000025"}, {"quantity": "c", "value": 3.987, "conditions": "at an unlisted temperature", "source": "Kisi et al., Journal of Alloys and Compounds, 1992; COD 1000025"}], "calculated": {"the local density approximation": [{"method": "LDA", "program": "our DFT code", "values": {"volume": 13.21, "a": 4.866, "c": 3.865}, "minus_measured": {"volume": -1.25, "a": -0.147, "c": -0.122}, "volume_above_measured_percent": -8.7, "magnetic_order": "ferromagnetic, too faint to trust", "vCPU_hours": 0.32, "longest_run": "Our DFT code, LDA single point (12 atoms, 288 k-points, spin-polarised, light settings): 55 s on 4 vCPUs (Intel Xeon)"}], "GGAs": [{"method": "AM05", "program": "VASP 6.6.1", "values": {"volume": 13.63, "a": 4.909, "c": 3.92}, "minus_measured": {"volume": -0.83, "a": -0.104, "c": -0.067}, "volume_above_measured_percent": -5.7, "magnetic_order": "ferromagnetic, undecided"}, {"method": "BLYP", "program": "our DFT code", "values": {"volume": 15.17, "a": 5.099, "c": 4.042}, "minus_measured": {"volume": 0.71, "a": 0.086, "c": 0.055}, "volume_above_measured_percent": 4.9, "magnetic_order": "ferromagnetic", "vCPU_hours": 0.5, "longest_run": "Our DFT code, BLYP single point (6 atoms, 441 k-points, spin-polarised, light settings): 1.8 min on 4 vCPUs (Intel Xeon)"}, {"method": "PBE", "program": "our DFT code", "values": {"volume": 14.39, "a": 5.002, "c": 3.983}, "minus_measured": {"volume": -0.07, "a": -0.011, "c": -0.004}, "volume_above_measured_percent": -0.5, "magnetic_order": "ferromagnetic", "vCPU_hours": 0.37, "longest_run": "Our DFT code, PBE single point (6 atoms, 441 k-points, spin-polarised, light settings): 78 s on 4 vCPUs (AMD EPYC)"}, {"method": "PBEsol", "program": "our DFT code", "values": {"volume": 13.67, "a": 4.916, "c": 3.92}, "minus_measured": {"volume": -0.79, "a": -0.097, "c": -0.067}, "volume_above_measured_percent": -5.4, "magnetic_order": "ferromagnetic, undecided", "vCPU_hours": 0.58, "longest_run": "Our DFT code, PBEsol single point (6 atoms, 441 k-points, spin-polarised, light settings): 61 s on 4 vCPUs (Intel Xeon)"}, {"method": "revPBE", "program": "our DFT code", "values": {"volume": 14.7, "a": 5.039, "c": 4.012}, "minus_measured": {"volume": 0.24, "a": 0.026, "c": 0.025}, "volume_above_measured_percent": 1.7, "magnetic_order": "ferromagnetic", "vCPU_hours": 0.43, "longest_run": "Our DFT code, revPBE single point (6 atoms, 441 k-points, spin-polarised, light settings): 73 s on 4 vCPUs (Intel Xeon)"}, {"method": "RPBE", "program": "our DFT code", "values": {"volume": 14.83, "a": 5.053, "c": 4.023}, "minus_measured": {"volume": 0.37, "a": 0.04, "c": 0.036}, "volume_above_measured_percent": 2.5, "magnetic_order": "ferromagnetic", "vCPU_hours": 0.54, "longest_run": "Our DFT code, RPBE single point (6 atoms, 441 k-points, spin-polarised, light settings): 2.3 min on 4 vCPUs (Intel Xeon)"}], "GGAs with dispersion forces": [{"method": "BEEF-vdW", "program": "VASP 6.6.1", "values": {"volume": 14.74, "a": 5.04, "c": 4.02}, "minus_measured": {"volume": 0.28, "a": 0.027, "c": 0.033}, "volume_above_measured_percent": 1.9, "magnetic_order": "ferromagnetic"}, {"method": "optB86b-vdW", "program": "VASP 6.6.1", "values": {"volume": 14.02, "a": 4.958, "c": 3.951}, "minus_measured": {"volume": -0.44, "a": -0.055, "c": -0.036}, "volume_above_measured_percent": -3.1, "magnetic_order": "ferromagnetic"}, {"method": "optB88-vdW", "program": "VASP 6.6.1", "values": {"volume": 14.31, "a": 4.995, "c": 3.973}, "minus_measured": {"volume": -0.15, "a": -0.018, "c": -0.014}, "volume_above_measured_percent": -1.1, "magnetic_order": "ferromagnetic"}, {"method": "PBE+D3", "program": "our DFT code", "values": {"volume": 13.86, "a": 4.936, "c": 3.942}, "minus_measured": {"volume": -0.6, "a": -0.077, "c": -0.045}, "volume_above_measured_percent": -4.2, "magnetic_order": "ferromagnetic", "vCPU_hours": 0.46, "longest_run": "Our DFT code, PBE+D3 single point (6 atoms, 441 k-points, spin-polarised, light settings): 49 s on 4 vCPUs (AMD EPYC)"}, {"method": "rev-vdW-DF2", "program": "VASP 6.6.1", "values": {"volume": 14.08, "a": 4.966, "c": 3.956}, "minus_measured": {"volume": -0.38, "a": -0.047, "c": -0.031}, "volume_above_measured_percent": -2.6, "magnetic_order": "ferromagnetic"}, {"method": "revPBE+D3", "program": "our DFT code", "values": {"volume": 13.69, "a": 4.912, "c": 3.932}, "minus_measured": {"volume": -0.77, "a": -0.101, "c": -0.055}, "volume_above_measured_percent": -5.3, "magnetic_order": "ferromagnetic", "vCPU_hours": 0.37, "longest_run": "Our DFT code, revPBE+D3 single point (6 atoms, 441 k-points, spin-polarised, light settings): 65 s on 4 vCPUs (AMD EPYC)"}, {"method": "rVV10", "program": "VASP 6.6.1", "values": {"volume": 14.67, "a": 5.036, "c": 4.007}, "minus_measured": {"volume": 0.21, "a": 0.023, "c": 0.02}, "volume_above_measured_percent": 1.4, "magnetic_order": "ferromagnetic"}, {"method": "vdW-DF-cx", "program": "VASP 6.6.1", "values": {"volume": 13.79, "a": 4.93, "c": 3.931}, "minus_measured": {"volume": -0.67, "a": -0.083, "c": -0.056}, "volume_above_measured_percent": -4.6, "magnetic_order": "ferromagnetic"}, {"method": "vdW-DF2", "program": "VASP 6.6.1", "values": {"volume": 15.65, "a": 5.15, "c": 4.088}, "minus_measured": {"volume": 1.19, "a": 0.137, "c": 0.101}, "volume_above_measured_percent": 8.2, "magnetic_order": "ferromagnetic"}, {"method": "vdW-DF3-opt2", "program": "VASP 6.6.1", "values": {"volume": 14.03, "a": 4.96, "c": 3.95}, "minus_measured": {"volume": -0.43, "a": -0.053, "c": -0.037}, "volume_above_measured_percent": -3.0, "magnetic_order": "ferromagnetic"}], "meta-GGAs": [{"method": "LAK", "program": "VASP 6.6.1", "values": {"volume": 14.96, "a": 5.081, "c": 4.017}, "minus_measured": {"volume": 0.5, "a": 0.068, "c": 0.03}, "volume_above_measured_percent": 3.5, "magnetic_order": "ferromagnetic"}, {"method": "MS2", "program": "VASP 6.6.1", "notes": ["In our tests on magnetic metals, MS2's runs in VASP on one structure settled in states up to 0.17 eV per atom apart."], "values": {"volume": 13.77, "a": 4.941, "c": 3.908}, "minus_measured": {"volume": -0.69, "a": -0.072, "c": -0.079}, "volume_above_measured_percent": -4.8, "magnetic_order": "ferromagnetic"}, {"method": "revTPSS", "program": "VASP 6.6.1", "values": {"volume": 13.68, "a": 4.922, "c": 3.913}, "minus_measured": {"volume": -0.78, "a": -0.091, "c": -0.074}, "volume_above_measured_percent": -5.4, "magnetic_order": "ferromagnetic"}, {"method": "r²SCAN", "program": "our DFT code", "values": {"volume": 13.99, "a": 4.96, "c": 3.938}, "minus_measured": {"volume": -0.47, "a": -0.053, "c": -0.049}, "volume_above_measured_percent": -3.3, "magnetic_order": "ferromagnetic", "vCPU_hours": 2.7, "longest_run": "Our DFT code, r²SCAN relaxation (12 atoms, 504 k-points, spin-polarised, 5 steps): 7.2 min on 16 vCPUs (Intel Xeon)"}, {"method": "r²SCAN", "program": "VASP 6.6.1", "values": {"volume": 13.96, "a": 4.955, "c": 3.94}, "minus_measured": {"volume": -0.5, "a": -0.058, "c": -0.047}, "volume_above_measured_percent": -3.4, "magnetic_order": "ferromagnetic"}, {"method": "r²SCAN+D3", "program": "our DFT code", "values": {"volume": 13.75, "a": 4.929, "c": 3.92}, "minus_measured": {"volume": -0.71, "a": -0.084, "c": -0.067}, "volume_above_measured_percent": -4.9, "magnetic_order": "ferromagnetic", "vCPU_hours": 1.4, "longest_run": "Our DFT code, r²SCAN+D3 relaxation (12 atoms, 504 k-points, spin-polarised, 5 steps): 2.3 min on 16 vCPUs (Intel Xeon)"}, {"method": "r²SCAN+D4", "program": "our DFT code", "values": {"volume": 13.85, "a": 4.943, "c": 3.928}, "minus_measured": {"volume": -0.61, "a": -0.07, "c": -0.059}, "volume_above_measured_percent": -4.2, "magnetic_order": "ferromagnetic", "vCPU_hours": 1.4, "longest_run": "Our DFT code, r²SCAN+D4 relaxation (12 atoms, 504 k-points, spin-polarised, 5 steps): 2.5 min on 16 vCPUs (AMD EPYC)"}, {"method": "r²SCAN+rVV10", "program": "our DFT code", "values": {"volume": 13.81, "a": 4.939, "c": 3.924}, "minus_measured": {"volume": -0.65, "a": -0.074, "c": -0.063}, "volume_above_measured_percent": -4.5, "magnetic_order": "ferromagnetic", "vCPU_hours": 2.7, "longest_run": "Our DFT code, r²SCAN+rVV10 relaxation (12 atoms, 504 k-points, spin-polarised, 5 steps): 5.0 min on 16 vCPUs (Intel Xeon)"}, {"method": "r²SCAN, at 300 K with vibrations", "program": "Our DFT code; the learned potential PET-OMat", "structure_from": "r²SCAN", "calculation": "quasi-harmonic phonons", "magnetic_order_of_its_ground_state": "ferromagnetic", "notes": ["Learned potentials only chose its wavevectors and screened its stability."], "values": {"volume": 14.14}, "details": {"volume": "and 13.99 without them"}, "minus_measured": {"volume": -0.32}, "vCPU_hours": 5.2, "longest_run": "Our DFT code, r²SCAN single point (24 atoms, 96 k-points, spin-polarised): 3.9 min on 16 vCPUs (Intel Xeon)"}], "hybrid functionals": [{"method": "B3LYP", "program": "our DFT code", "values": {"volume": 14.97, "a": 4.996, "c": 4.155}, "minus_measured": {"volume": 0.51, "a": -0.017, "c": 0.168}, "volume_above_measured_percent": 3.5, "magnetic_order": "ferromagnetic", "vCPU_hours": 71, "longest_run": "Our DFT code, B3LYP relaxation (12 atoms, 126 k-points, spin-polarised, 10 steps): 61 min on 32 vCPUs (AMD EPYC)"}, {"method": "HSE06", "program": "our DFT code", "values": {"volume": 14.7, "a": 4.993, "c": 4.086}, "minus_measured": {"volume": 0.24, "a": -0.02, "c": 0.099}, "volume_above_measured_percent": 1.7, "magnetic_order": "ferromagnetic", "vCPU_hours": 26, "longest_run": "Our DFT code, HSE06 relaxation (12 atoms, 126 k-points, spin-polarised, 7 steps): 23 min on 32 vCPUs (AMD EPYC)"}, {"method": "HSE06+D3", "program": "our DFT code", "values": {"volume": 13.61, "a": 4.818, "c": 4.063}, "minus_measured": {"volume": -0.85, "a": -0.195, "c": 0.076}, "volume_above_measured_percent": -5.9, "magnetic_order": "ferromagnetic", "vCPU_hours": 18, "longest_run": "Our DFT code, HSE06+D3 single point (12 atoms, 126 k-points, spin-polarised): 15 min on 32 vCPUs (AMD EPYC)"}, {"method": "HSEsol", "program": "our DFT code", "values": {"volume": 13.8, "a": 4.847, "c": 4.071}, "minus_measured": {"volume": -0.66, "a": -0.166, "c": 0.084}, "volume_above_measured_percent": -4.5, "magnetic_order": "ferromagnetic", "vCPU_hours": 17, "longest_run": "Our DFT code, HSEsol relaxation (6 atoms, 252 k-points, spin-polarised, 6 steps): 20 min on 16 vCPUs (Intel Xeon)"}, {"method": "r²SCAN0", "program": "our DFT code", "values": {"volume": 14.74}, "minus_measured": {"volume": 0.28}, "volume_above_measured_percent": 1.9, "magnetic_order": "ferrimagnetic", "vCPU_hours": 70, "longest_run": "Our DFT code, r²SCAN0 relaxation (12 atoms, 126 k-points, spin-polarised, 7 steps): 44 min on 32 vCPUs (AMD EPYC)", "notes_on_the_results": {"notes": ["Its relaxed structure has space group Pmma."]}}, {"method": "r²SCANh", "program": "our DFT code", "values": {"volume": 14.0, "a": 4.968, "c": 3.931}, "minus_measured": {"volume": -0.46, "a": -0.045, "c": -0.056}, "volume_above_measured_percent": -3.2, "magnetic_order": "ferromagnetic", "vCPU_hours": 41, "longest_run": "Our DFT code, r²SCANh single point (12 atoms, 126 k-points, spin-polarised): 18 min on 32 vCPUs (AMD EPYC)"}]}, "without_a_value": [{"methods": ["PBE+U in our DFT code"], "why": "Our set-up doesn't run it: PBE+U's Hubbard U and elements' energies were fitted to oxides, and don't hold in an alloy."}, {"methods": ["PBE0 in our DFT code"], "why": "It gave no result. The electrons lost their state as the crystal relaxed in PBE0."}, {"methods": ["SCAN in VASP"], "why": "Our set-up doesn't run it."}, {"methods": ["OFR2 in VASP"], "why": "Our set-up doesn't run it."}, {"methods": ["AFQMC on the volume, on r²SCAN in our DFT code"], "why": "Our set-up doesn't run it: AFQMC isn't set up for La, for want of an atomic dataset with which its Hartree–Fock and RPA parts are known to be sound."}]}